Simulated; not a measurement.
{"formula": "EuO", "space_group": "Fm-3m", "property": "magnetic order and moments", "units": {"net spin moment": "μB per formula unit"}, "notes": ["A real order can be non-collinear, or repeat over a longer distance than any of the few arrangements that are calculated.", "A measured moment includes the orbital part, which a calculation without spin–orbit coupling leaves out.", "The measured volume is a single paper's, mostly at room temperature, and other papers' can differ from it by 1 or 2%.", "A ground state's magnetic order is among collinear orders.", "A ground state's net spin moment is of the spins alone.", "A hybrid's magnetic order is among a few collinear orders from r²SCAN's search.", "The starting structure is a measured one from the Crystallography Open Database, with 2 atoms in the primitive cell.", "Each ground state has the lowest of a few collinear magnetic orders, which needn't be the real crystal's.", "A method without structure_from relaxed the crystal itself. Its time sums all of its runs on this crystal, with any search of magnetic orders. A method with structure_from starts from that ground state, whose runs its time leaves out, and so does one with relaxed_again_from, which then relaxes the crystal by its own method. Runs on elements and free atoms, which many crystals share, are mostly left out too. Machines differ, so like runs' times can differ severalfold. K-points are counted before symmetry."], "notes_on_several_methods": [{"methods": ["LDA", "AM05", "BLYP", "PBE", "PBEsol", "revPBE", "RPBE", "BEEF-vdW", "optB86b-vdW", "optB88-vdW", "PBE+D3", "rev-vdW-DF2", "revPBE+D3", "rVV10", "vdW-DF-cx", "vdW-DF2", "vdW-DF3-opt2", "LAK", "r²SCAN", "r²SCAN+D3", "r²SCAN+D4", "r²SCAN+rVV10"], "note": "The ground state's runs didn't search the filling of the open d or f shell, so a state of lower energy, perhaps with a gap, may have been missed."}], "measured": [{"quantity": "magnetic order", "value": "ferromagnetic", "conditions": "by inelastic neutron scattering, at low temperature", "source": "quoted by Achleitner, arXiv:1103.1831, 2011"}, {"quantity": "net moment", "value": 7, "conditions": "at 5 K, by SQUID magnetometry, on a film", "source": "Sutarto et al., arXiv:0902.0330, 2009"}], "calculated": {"the local density approximation": [{"method": "LDA", "program": "our DFT code", "qualified_as": {"magnetic order": "undecided"}, "values": {"magnetic order": "ferromagnetic", "net spin moment": 6.83}, "minus_measured": {"net spin moment": -0.17}, "volume_above_measured_percent": -13.4, "vCPU_hours": 0.72, "longest_run": "Our DFT code, LDA relaxation (4 atoms, 4,096 k-points, spin-polarised, 4 steps): 85 s on 16 vCPUs (Intel Xeon)"}], "GGAs": [{"method": "AM05", "program": "VASP 6.6.1", "values": {"magnetic order": "ferromagnetic", "net spin moment": 6.9}, "minus_measured": {"net spin moment": -0.1}, "volume_above_measured_percent": -9.6}, {"method": "BLYP", "program": "our DFT code", "values": {"magnetic order": "ferromagnetic", "net spin moment": 6.95}, "minus_measured": {"net spin moment": -0.05}, "volume_above_measured_percent": 0.0, "vCPU_hours": 1.7, "longest_run": "Our DFT code, BLYP relaxation (8 atoms, 2,000 k-points, spin-polarised, 5 steps): 2.8 min on 16 vCPUs (Intel Xeon)"}, {"method": "PBE", "program": "VASP 6.6.1", "values": {"magnetic order": "ferromagnetic", "net spin moment": 6.95}, "minus_measured": {"net spin moment": -0.05}, "volume_above_measured_percent": -5.0}, {"method": "PBE", "program": "our DFT code", "values": {"magnetic order": "ferromagnetic", "net spin moment": 6.96}, "minus_measured": {"net spin moment": -0.04}, "volume_above_measured_percent": -4.7, "vCPU_hours": 0.75, "longest_run": "Our DFT code, PBE single point (8 atoms, 2,000 k-points, spin-polarised): 55 s on 16 vCPUs (Intel Xeon)"}, {"method": "PBEsol", "program": "our DFT code", "values": {"magnetic order": "ferromagnetic", "net spin moment": 6.9}, "minus_measured": {"net spin moment": -0.1}, "volume_above_measured_percent": -10.0, "vCPU_hours": 0.8, "longest_run": "Our DFT code, PBEsol relaxation (8 atoms, 324 k-points, spin-polarised, 6 steps): 5.1 min on 4 vCPUs (Intel Xeon)"}, {"method": "PBEsol", "program": "VASP 6.6.1", "values": {"magnetic order": "ferromagnetic", "net spin moment": 6.88}, "minus_measured": {"net spin moment": -0.12}, "volume_above_measured_percent": -10.3}, {"method": "revPBE", "program": "our DFT code", "values": {"magnetic order": "ferromagnetic", "net spin moment": 6.99}, "minus_measured": {"net spin moment": -0.01}, "volume_above_measured_percent": -1.7, "vCPU_hours": 0.98, "longest_run": "Our DFT code, revPBE relaxation (8 atoms, 432 k-points, spin-polarised, 7 steps): 1.7 min on 16 vCPUs (Intel Xeon)"}, {"method": "RPBE", "program": "our DFT code", "values": {"magnetic order": "ferromagnetic", "net spin moment": 7.0}, "minus_measured": {"net spin moment": 0.0}, "volume_above_measured_percent": -0.6, "vCPU_hours": 0.65, "longest_run": "Our DFT code, RPBE relaxation (4 atoms, 500 k-points, spin-polarised, 4 steps): 78 s on 4 vCPUs (Intel Xeon)"}], "GGAs with dispersion forces": [{"method": "BEEF-vdW", "program": "VASP 6.6.1", "values": {"magnetic order": "ferromagnetic", "net spin moment": 7.0}, "minus_measured": {"net spin moment": 0.0}, "volume_above_measured_percent": -0.7}, {"method": "optB86b-vdW", "program": "VASP 6.6.1", "values": {"magnetic order": "ferromagnetic", "net spin moment": 6.92}, "minus_measured": {"net spin moment": -0.08}, "volume_above_measured_percent": -7.6}, {"method": "optB88-vdW", "program": "VASP 6.6.1", "values": {"magnetic order": "ferromagnetic", "net spin moment": 6.94}, "minus_measured": {"net spin moment": -0.06}, "volume_above_measured_percent": -5.9}, {"method": "PBE+D3", "program": "our DFT code", "values": {"magnetic order": "ferromagnetic", "net spin moment": 6.94}, "minus_measured": {"net spin moment": -0.06}, "volume_above_measured_percent": -7.5, "vCPU_hours": 1.1, "longest_run": "Our DFT code, PBE+D3 relaxation (8 atoms, 288 k-points, spin-polarised, 6 steps): 3.8 min on 4 vCPUs (Intel Xeon)"}, {"method": "rev-vdW-DF2", "program": "VASP 6.6.1", "values": {"magnetic order": "ferromagnetic", "net spin moment": 6.91}, "minus_measured": {"net spin moment": -0.09}, "volume_above_measured_percent": -7.3}, {"method": "revPBE+D3", "program": "our DFT code", "values": {"magnetic order": "ferromagnetic", "net spin moment": 6.97}, "minus_measured": {"net spin moment": -0.03}, "volume_above_measured_percent": -7.0, "vCPU_hours": 0.59, "longest_run": "Our DFT code, revPBE+D3 relaxation (8 atoms, 432 k-points, spin-polarised, 6 steps): 40 s on 16 vCPUs (Intel Xeon)"}, {"method": "rVV10", "program": "VASP 6.6.1", "values": {"magnetic order": "ferromagnetic", "net spin moment": 6.91}, "minus_measured": {"net spin moment": -0.09}, "volume_above_measured_percent": -4.6}, {"method": "vdW-DF-cx", "program": "VASP 6.6.1", "values": {"magnetic order": "ferromagnetic", "net spin moment": 6.91}, "minus_measured": {"net spin moment": -0.09}, "volume_above_measured_percent": -9.0}, {"method": "vdW-DF2", "program": "VASP 6.6.1", "values": {"magnetic order": "ferromagnetic", "net spin moment": 6.95}, "minus_measured": {"net spin moment": -0.05}, "volume_above_measured_percent": 2.2}, {"method": "vdW-DF3-opt2", "program": "VASP 6.6.1", "values": {"magnetic order": "ferromagnetic", "net spin moment": 6.9}, "minus_measured": {"net spin moment": -0.1}, "volume_above_measured_percent": -7.9}], "meta-GGAs": [{"method": "LAK", "program": "VASP 6.6.1", "values": {"magnetic order": "ferromagnetic", "net spin moment": 7.0}, "minus_measured": {"net spin moment": 0.0}, "volume_above_measured_percent": -1.2}, {"method": "r²SCAN", "program": "our DFT code", "values": {"magnetic order": "ferromagnetic", "net spin moment": 6.98}, "minus_measured": {"net spin moment": -0.02}, "volume_above_measured_percent": -5.5, "vCPU_hours": 1.5, "longest_run": "Our DFT code, r²SCAN relaxation (4 atoms, 576 k-points, spin-polarised, 5 steps): 2.6 min on 4 vCPUs (Intel Xeon)"}, {"method": "r²SCAN", "program": "VASP 6.6.1", "values": {"magnetic order": "ferromagnetic", "net spin moment": 6.97}, "minus_measured": {"net spin moment": -0.03}, "volume_above_measured_percent": -6.0}, {"method": "r²SCAN", "program": "ABINIT 10.8.3", "values": {"magnetic order": "ferromagnetic", "net spin moment": 6.95}, "minus_measured": {"net spin moment": -0.05}, "volume_above_measured_percent": -5.3}, {"method": "r²SCAN+D3", "program": "our DFT code", "values": {"magnetic order": "ferromagnetic", "net spin moment": 6.97}, "minus_measured": {"net spin moment": -0.03}, "volume_above_measured_percent": -6.7, "vCPU_hours": 1.4, "longest_run": "Our DFT code, r²SCAN+D3 relaxation (4 atoms, 3,380 k-points, spin-polarised, 4 steps): 3.0 min on 16 vCPUs (Intel Xeon)"}, {"method": "r²SCAN+D4", "program": "our DFT code", "values": {"magnetic order": "ferromagnetic", "net spin moment": 6.98}, "minus_measured": {"net spin moment": -0.02}, "volume_above_measured_percent": -6.3, "vCPU_hours": 0.96, "longest_run": "Our DFT code, r²SCAN+D4 relaxation (2 atoms, 14×14×14 k-mesh, spin-polarised, 4 steps): 65 s on 4 vCPUs (Intel Xeon)"}, {"method": "r²SCAN+rVV10", "program": "our DFT code", "values": {"magnetic order": "ferromagnetic", "net spin moment": 6.97}, "minus_measured": {"net spin moment": -0.03}, "volume_above_measured_percent": -7.0, "vCPU_hours": 1.2, "longest_run": "Our DFT code, r²SCAN+rVV10 relaxation (4 atoms, 3,380 k-points, spin-polarised, 4 steps): 98 s on 16 vCPUs (Intel Xeon)"}], "hybrid functionals": [{"method": "B3LYP", "program": "our DFT code", "values": {"magnetic order": "ferromagnetic", "net spin moment": 7.0}, "minus_measured": {"net spin moment": 0.0}, "volume_above_measured_percent": 2.1, "vCPU_hours": 18, "longest_run": "Our DFT code, B3LYP relaxation (4 atoms, 864 k-points, spin-polarised, 5 steps): 31 min on 16 vCPUs (Intel Xeon)"}, {"method": "HSE06", "program": "our DFT code", "values": {"magnetic order": "ferromagnetic", "net spin moment": 7.0}, "minus_measured": {"net spin moment": 0.0}, "volume_above_measured_percent": -1.2, "vCPU_hours": 15, "longest_run": "Our DFT code, HSE06 relaxation (4 atoms, 864 k-points, spin-polarised, 5 steps): 29 min on 16 vCPUs (Intel Xeon)"}, {"method": "HSE06+D3", "program": "our DFT code", "qualified_as": {"magnetic order": "undecided"}, "values": {"magnetic order": "ferromagnetic", "net spin moment": 7.0}, "minus_measured": {"net spin moment": 0.0}, "volume_above_measured_percent": -5.4, "vCPU_hours": 9.0, "longest_run": "Our DFT code, HSE06+D3 relaxation (2 atoms, 12×12×12 k-mesh, spin-polarised, 4 steps): 10 min on 16 vCPUs (Intel Xeon)"}, {"method": "HSEsol", "program": "our DFT code", "qualified_as": {"magnetic order": "undecided"}, "values": {"magnetic order": "ferromagnetic", "net spin moment": 7.0}, "minus_measured": {"net spin moment": 0.0}, "volume_above_measured_percent": -5.0, "vCPU_hours": 15, "longest_run": "Our DFT code, HSEsol relaxation (4 atoms, 864 k-points, spin-polarised, 5 steps): 26 min on 16 vCPUs (Intel Xeon)"}, {"method": "PBE0", "program": "our DFT code", "values": {"magnetic order": "ferromagnetic", "net spin moment": 7.0}, "minus_measured": {"net spin moment": 0.0}, "volume_above_measured_percent": -1.1, "vCPU_hours": 16, "longest_run": "Our DFT code, PBE0 relaxation (2 atoms, 12×12×12 k-mesh, spin-polarised, 5 steps): 15 min on 16 vCPUs (Intel Xeon)"}, {"method": "r²SCAN0", "program": "our DFT code", "values": {"magnetic order": "ferromagnetic", "net spin moment": 7.0}, "minus_measured": {"net spin moment": 0.0}, "volume_above_measured_percent": -1.7, "vCPU_hours": 12, "longest_run": "Our DFT code, r²SCAN0 relaxation (4 atoms, 864 k-points, spin-polarised, 5 steps): 10 min on 16 vCPUs (Intel Xeon)"}, {"method": "r²SCANh", "program": "our DFT code", "values": {"magnetic order": "ferromagnetic", "net spin moment": 7.0}, "minus_measured": {"net spin moment": 0.0}, "volume_above_measured_percent": -3.7, "vCPU_hours": 7.6, "longest_run": "Our DFT code, r²SCANh relaxation (4 atoms, 864 k-points, spin-polarised, 5 steps): 9.0 min on 16 vCPUs (Intel Xeon)"}]}, "without_a_value": [{"methods": ["SCAN in VASP"], "why": "Our set-up doesn't run it."}, {"methods": ["revTPSS in VASP"], "why": "Our set-up doesn't run it."}, {"methods": ["MS2 in VASP"], "why": "Our set-up doesn't run it."}, {"methods": ["r²SCAN-L in VASP"], "why": "Our set-up doesn't run it."}, {"methods": ["OFR2 in VASP"], "why": "Our set-up doesn't run it."}]}